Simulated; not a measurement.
{"formula": "LaAlO3", "space_group": "R-3c", "property": "cell", "units": {"volume": "Å³ per atom", "a": "Å", "c": "Å"}, "notes": ["The measured volume is a single paper's, mostly at room temperature, and other papers' can differ from it by 1 or 2%.", "A calculated cell leaves out zero-point and thermal expansion, unless its method names them.", "The starting structure is a measured one from the Crystallography Open Database, with 10 atoms in the primitive cell.", "A method without structure_from relaxed the crystal itself. Its time sums all of its runs on this crystal, with any search of magnetic orders. A method with structure_from starts from that ground state, whose runs its time leaves out, and so does one with relaxed_again_from, which then relaxes the crystal by its own method. Runs on elements and free atoms, which many crystals share, are mostly left out too. Machines differ, so like runs' times can differ severalfold. K-points are counted before symmetry."], "measured": [{"quantity": "volume", "value": 10.85, "conditions": "at an unlisted temperature", "source": "Journal of Physics: Condensed Matter 12, 349, 2000; COD 1521190"}, {"quantity": "a", "value": 5.36, "conditions": "at an unlisted temperature", "source": "Journal of Physics: Condensed Matter 12, 349, 2000; COD 1521190"}, {"quantity": "c", "value": 13.086, "conditions": "at an unlisted temperature", "source": "Journal of Physics: Condensed Matter 12, 349, 2000; COD 1521190"}], "calculated": {"the local density approximation": [{"method": "LDA", "program": "our DFT code", "values": {"volume": 10.5, "a": 5.302, "c": 12.935}, "minus_measured": {"volume": -0.35, "a": -0.058, "c": -0.151}, "volume_above_measured_percent": -3.3, "vCPU_hours": 0.019, "longest_run": "Our DFT code, LDA relaxation (10 atoms, 108 k-points, 7 steps): 4 s on 4 vCPUs (AMD EPYC)"}], "GGAs": [{"method": "AM05", "program": "VASP 6.6.1", "values": {"volume": 10.83, "a": 5.359, "c": 13.062}, "minus_measured": {"volume": -0.02, "a": -0.001, "c": -0.024}, "volume_above_measured_percent": -0.2}, {"method": "BLYP", "program": "our DFT code", "values": {"volume": 11.5, "a": 5.468, "c": 13.325}, "minus_measured": {"volume": 0.65, "a": 0.108, "c": 0.239}, "volume_above_measured_percent": 6.0, "vCPU_hours": 0.021, "longest_run": "Our DFT code, BLYP relaxation (10 atoms, 108 k-points, 7 steps): 5 s on 4 vCPUs (AMD EPYC)"}, {"method": "PBE", "program": "our DFT code", "values": {"volume": 11.16, "a": 5.413, "c": 13.194}, "minus_measured": {"volume": 0.31, "a": 0.053, "c": 0.108}, "volume_above_measured_percent": 2.8, "vCPU_hours": 0.02, "longest_run": "Our DFT code, PBE relaxation (10 atoms, 108 k-points, 7 steps): 4 s on 4 vCPUs (AMD EPYC)"}, {"method": "PBEsol", "program": "our DFT code", "values": {"volume": 10.79, "a": 5.353, "c": 13.049}, "minus_measured": {"volume": -0.06, "a": -0.007, "c": -0.037}, "volume_above_measured_percent": -0.5, "vCPU_hours": 0.02, "longest_run": "Our DFT code, PBEsol relaxation (10 atoms, 108 k-points, 6 steps): 4 s on 4 vCPUs (AMD EPYC)"}, {"method": "revPBE", "program": "our DFT code", "values": {"volume": 11.37, "a": 5.447, "c": 13.273}, "minus_measured": {"volume": 0.52, "a": 0.087, "c": 0.187}, "volume_above_measured_percent": 4.7, "vCPU_hours": 0.02, "longest_run": "Our DFT code, revPBE relaxation (10 atoms, 108 k-points, 7 steps): 4 s on 4 vCPUs (AMD EPYC)"}, {"method": "RPBE", "program": "our DFT code", "values": {"volume": 11.44, "a": 5.459, "c": 13.303}, "minus_measured": {"volume": 0.59, "a": 0.099, "c": 0.217}, "volume_above_measured_percent": 5.5, "vCPU_hours": 0.021, "longest_run": "Our DFT code, RPBE relaxation (10 atoms, 108 k-points, 7 steps): 5 s on 4 vCPUs (AMD EPYC)"}, {"method": "PBEsol, at 300 K with vibrations, on the crystal relaxed again in that", "program": "Our DFT code; the learned potential PET-MAD; the learned potential PET-OMat", "relaxed_again_from": "r²SCAN", "calculation": "quasi-harmonic phonons", "notes": ["Learned potentials only chose its wavevectors and screened its stability."], "values": {"volume": 10.93}, "details": {"volume": "and 10.79 without them"}, "minus_measured": {"volume": 0.08}, "vCPU_hours": 1.2, "longest_run": "Our DFT code, PBEsol single point (40 atoms, 24 k-points): 23 s on 4 vCPUs (AMD EPYC)", "notes_on_the_results": {"notes": ["In DFT the crystal is stable at the wavevectors that were calculated, near the volume that zero-point motion gives it. It is stable throughout the zone in the learned potential PET-MAD, on a structure that the potential relaxed and DFT didn't. But in the learned potential PET-OMat, which relaxes the structure in place of DFT, the crystal has an imaginary mode of 29i cm⁻¹ at rest or under a slight strain."]}}], "GGAs with dispersion forces": [{"method": "BEEF-vdW", "program": "VASP 6.6.1", "values": {"volume": 11.24, "a": 5.424, "c": 13.234}, "minus_measured": {"volume": 0.39, "a": 0.064, "c": 0.148}, "volume_above_measured_percent": 3.5}, {"method": "optB86b-vdW", "program": "VASP 6.6.1", "values": {"volume": 10.95, "a": 5.378, "c": 13.117}, "minus_measured": {"volume": 0.1, "a": 0.018, "c": 0.031}, "volume_above_measured_percent": 0.9}, {"method": "optB88-vdW", "program": "VASP 6.6.1", "values": {"volume": 11.05, "a": 5.393, "c": 13.155}, "minus_measured": {"volume": 0.2, "a": 0.033, "c": 0.069}, "volume_above_measured_percent": 1.8}, {"method": "PBE+D3", "program": "our DFT code", "values": {"volume": 10.92, "a": 5.373, "c": 13.1}, "minus_measured": {"volume": 0.07, "a": 0.013, "c": 0.014}, "volume_above_measured_percent": 0.6, "vCPU_hours": 0.021, "longest_run": "Our DFT code, PBE+D3 relaxation (10 atoms, 108 k-points, 7 steps): 5 s on 4 vCPUs (AMD EPYC)"}, {"method": "rev-vdW-DF2", "program": "VASP 6.6.1", "values": {"volume": 10.97, "a": 5.381, "c": 13.123}, "minus_measured": {"volume": 0.12, "a": 0.021, "c": 0.037}, "volume_above_measured_percent": 1.1}, {"method": "revPBE+D3", "program": "our DFT code", "values": {"volume": 10.9, "a": 5.371, "c": 13.091}, "minus_measured": {"volume": 0.05, "a": 0.011, "c": 0.005}, "volume_above_measured_percent": 0.4, "vCPU_hours": 0.022, "longest_run": "Our DFT code, revPBE+D3 relaxation (10 atoms, 108 k-points, 6 steps): 4 s on 4 vCPUs (AMD EPYC)"}, {"method": "rVV10", "program": "VASP 6.6.1", "values": {"volume": 11.3, "a": 5.435, "c": 13.255}, "minus_measured": {"volume": 0.45, "a": 0.075, "c": 0.169}, "volume_above_measured_percent": 4.1}, {"method": "vdW-DF-cx", "program": "VASP 6.6.1", "values": {"volume": 10.86, "a": 5.364, "c": 13.08}, "minus_measured": {"volume": 0.01, "a": 0.004, "c": -0.006}, "volume_above_measured_percent": 0.1}, {"method": "vdW-DF2", "program": "VASP 6.6.1", "values": {"volume": 11.68, "a": 5.494, "c": 13.4}, "minus_measured": {"volume": 0.83, "a": 0.134, "c": 0.314}, "volume_above_measured_percent": 7.6}, {"method": "vdW-DF3-opt2", "program": "VASP 6.6.1", "values": {"volume": 10.92, "a": 5.373, "c": 13.105}, "minus_measured": {"volume": 0.07, "a": 0.013, "c": 0.019}, "volume_above_measured_percent": 0.6}], "meta-GGAs": [{"method": "LAK", "program": "VASP 6.6.1", "values": {"volume": 11.15, "a": 5.406, "c": 13.217}, "minus_measured": {"volume": 0.3, "a": 0.046, "c": 0.131}, "volume_above_measured_percent": 2.7}, {"method": "MS2", "program": "VASP 6.6.1", "values": {"volume": 10.81, "a": 5.352, "c": 13.066}, "minus_measured": {"volume": -0.04, "a": -0.008, "c": -0.02}, "volume_above_measured_percent": -0.4}, {"method": "revTPSS", "program": "VASP 6.6.1", "values": {"volume": 10.9, "a": 5.366, "c": 13.11}, "minus_measured": {"volume": 0.05, "a": 0.006, "c": 0.024}, "volume_above_measured_percent": 0.4}, {"method": "r²SCAN", "program": "our DFT code", "values": {"volume": 10.91, "a": 5.368, "c": 13.11}, "minus_measured": {"volume": 0.06, "a": 0.008, "c": 0.024}, "volume_above_measured_percent": 0.5, "vCPU_hours": 0.052, "longest_run": "Our DFT code, r²SCAN single point with band energies (10 atoms, 108 k-points, bands at 66 k-points): 14 s on 4 vCPUs (Intel Xeon)"}, {"method": "r²SCAN", "program": "VASP 6.6.1", "values": {"volume": 10.89, "a": 5.366, "c": 13.105}, "minus_measured": {"volume": 0.04, "a": 0.006, "c": 0.019}, "volume_above_measured_percent": 0.4}, {"method": "r²SCAN+D3", "program": "our DFT code", "values": {"volume": 10.8, "a": 5.35, "c": 13.069}, "minus_measured": {"volume": -0.05, "a": -0.01, "c": -0.017}, "volume_above_measured_percent": -0.5, "vCPU_hours": 0.046, "longest_run": "Our DFT code, r²SCAN+D3 relaxation (10 atoms, 7×7×7 k-mesh, 2 steps): 6 s on 16 vCPUs (Intel Xeon)"}, {"method": "r²SCAN+D4", "program": "our DFT code", "values": {"volume": 10.83, "a": 5.355, "c": 13.079}, "minus_measured": {"volume": -0.02, "a": -0.005, "c": -0.007}, "volume_above_measured_percent": -0.2, "vCPU_hours": 0.024, "longest_run": "Our DFT code, r²SCAN+D4 relaxation (10 atoms, 108 k-points, 6 steps): 6 s on 4 vCPUs (AMD EPYC)"}, {"method": "r²SCAN+rVV10", "program": "our DFT code", "values": {"volume": 10.82, "a": 5.354, "c": 13.078}, "minus_measured": {"volume": -0.03, "a": -0.006, "c": -0.008}, "volume_above_measured_percent": -0.3, "vCPU_hours": 0.073, "longest_run": "Our DFT code, r²SCAN+rVV10 relaxation (10 atoms, 108 k-points, 6 steps): 23 s on 4 vCPUs (AMD EPYC 7R43)"}, {"method": "SCAN", "program": "VASP 6.6.1", "values": {"volume": 10.87, "a": 5.362, "c": 13.101}, "minus_measured": {"volume": 0.02, "a": 0.002, "c": 0.015}, "volume_above_measured_percent": 0.2}, {"method": "r²SCAN, at 300 K with vibrations", "program": "Our DFT code; the learned potential PET-MAD; the learned potential PET-OMat", "structure_from": "r²SCAN", "calculation": "quasi-harmonic phonons", "notes": ["Learned potentials only chose its wavevectors and screened its stability."], "values": {"volume": 11.04}, "details": {"volume": "and 10.91 without them"}, "minus_measured": {"volume": 0.19}, "vCPU_hours": 2.3, "longest_run": "Our DFT code, r²SCAN single point (40 atoms, 24 k-points): 46 s on 16 vCPUs (Intel Xeon)", "notes_on_the_results": {"notes": ["In DFT the crystal is stable at the wavevectors that were calculated, near the volume that zero-point motion gives it. It is stable throughout the zone in the learned potential PET-MAD, on a structure that the potential relaxed and DFT didn't. But in the learned potential PET-OMat, which relaxes the structure in place of DFT, the crystal has an imaginary mode of 29i cm⁻¹ at rest or under a slight strain."]}}], "hybrid functionals": [{"method": "B3LYP", "program": "our DFT code", "values": {"volume": 11.16, "a": 5.412, "c": 13.195}, "minus_measured": {"volume": 0.31, "a": 0.052, "c": 0.109}, "volume_above_measured_percent": 2.8, "vCPU_hours": 0.12, "longest_run": "Our DFT code, r²SCAN single point (10 atoms, 108 k-points, spin-polarised): 11 s on 4 vCPUs (Intel Xeon)"}, {"method": "HSE06", "program": "our DFT code", "values": {"volume": 10.84, "a": 5.36, "c": 13.069}, "minus_measured": {"volume": -0.01, "a": 0.0, "c": -0.017}, "volume_above_measured_percent": -0.1, "vCPU_hours": 0.14, "longest_run": "Our DFT code, r²SCAN single point (10 atoms, 108 k-points, spin-polarised): 11 s on 4 vCPUs (Intel Xeon)"}, {"method": "HSE06+D3", "program": "our DFT code", "values": {"volume": 10.54, "a": 5.308, "c": 12.954}, "minus_measured": {"volume": -0.31, "a": -0.052, "c": -0.132}, "volume_above_measured_percent": -2.9, "vCPU_hours": 0.14, "longest_run": "Our DFT code, r²SCAN+rVV10 relaxation (10 atoms, 108 k-points, 6 steps): 23 s on 4 vCPUs (AMD EPYC 7R43)"}, {"method": "HSEsol", "program": "our DFT code", "values": {"volume": 10.61, "a": 5.321, "c": 12.978}, "minus_measured": {"volume": -0.24, "a": -0.039, "c": -0.108}, "volume_above_measured_percent": -2.3, "vCPU_hours": 0.38, "longest_run": "Our DFT code, HSEsol relaxation (10 atoms, 3×3×3 k-mesh, 6 steps): 61 s on 16 vCPUs (Intel Xeon)"}, {"method": "PBE0", "program": "our DFT code", "values": {"volume": 10.84, "a": 5.36, "c": 13.072}, "minus_measured": {"volume": -0.01, "a": 0.0, "c": -0.014}, "volume_above_measured_percent": -0.1, "vCPU_hours": 0.19, "longest_run": "Our DFT code, PBE0 relaxation (10 atoms, 3×3×3 k-mesh, 5 steps): 23 s on 16 vCPUs (Intel Xeon)"}, {"method": "r²SCAN0", "program": "our DFT code", "values": {"volume": 10.73, "a": 5.338, "c": 13.04}, "minus_measured": {"volume": -0.12, "a": -0.022, "c": -0.046}, "volume_above_measured_percent": -1.2, "vCPU_hours": 0.19, "longest_run": "Our DFT code, r²SCAN0 relaxation (10 atoms, 3×3×3 k-mesh, 5 steps): 25 s on 16 vCPUs (Intel Xeon)"}, {"method": "r²SCANh", "program": "our DFT code", "values": {"volume": 10.84, "a": 5.357, "c": 13.079}, "minus_measured": {"volume": -0.01, "a": -0.003, "c": -0.007}, "volume_above_measured_percent": -0.2, "vCPU_hours": 0.12, "longest_run": "Our DFT code, r²SCAN single point (10 atoms, 108 k-points, spin-polarised): 11 s on 4 vCPUs (Intel Xeon)"}]}, "without_a_value": [{"methods": ["OFR2 in VASP"], "why": "Our set-up doesn't run it."}, {"methods": ["AFQMC on the volume, on r²SCAN in our DFT code"], "why": "Our set-up doesn't run it: AFQMC isn't set up for La, for want of an atomic dataset with which its Hartree–Fock and RPA parts are known to be sound."}]}